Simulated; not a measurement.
{"formula": "Tl", "space_group": "P6_3/mmc", "property": "sound and Debye temperature", "units": {"Debye temperature": "K"}, "notes": ["The starting structure is a measured one from the Crystallography Open Database, with 2 atoms in the primitive cell.", "A method without structure_from relaxed the crystal itself. Its time sums all of its runs on this crystal, with any search of magnetic orders. A method with structure_from starts from that ground state, whose runs its time leaves out, and so does one with relaxed_again_from, which then relaxes the crystal by its own method. Runs on elements and free atoms, which many crystals share, are mostly left out too. Machines differ, so like runs' times can differ severalfold. K-points are counted before symmetry."], "caution": "Some of these results are doubtful; see the notes after them.", "measured": [{"quantity": "Debye temperature", "value": 78.5, "conditions": "in the low-temperature limit", "source": "quoted by Chen and Sundman, Acta Materialia, 2001"}], "calculated": {"the local density approximation": [{"method": "LDA, from the elastic constants", "program": "our DFT code", "structure_from": "LDA", "calculation": "Christoffel's equation for sound", "values": {"Debye temperature": 80.5}, "minus_measured": {"Debye temperature": 2.0}, "vCPU_hours": 0.19, "longest_run": "Our DFT code, LDA relaxation in a fixed cell for the elastic constants (2 atoms, 8,640 k-points, 4 steps): 28 s on 16 vCPUs (AMD EPYC)"}], "GGAs": [{"method": "AM05, from the elastic constants", "program": "VASP 6.6.1", "structure_from": "AM05", "calculation": "Christoffel's equation for sound", "values": {"Debye temperature": 82.4}, "minus_measured": {"Debye temperature": 3.9}}, {"method": "BLYP, from the elastic constants", "program": "our DFT code", "structure_from": "BLYP", "calculation": "Christoffel's equation for sound", "values": {"Debye temperature": 57.5}, "minus_measured": {"Debye temperature": -21.0}, "vCPU_hours": 0.15, "longest_run": "Our DFT code, BLYP relaxation in a fixed cell for the elastic constants (2 atoms, 6,615 k-points, 3 steps): 17 s on 16 vCPUs (AMD EPYC)"}, {"method": "PBE, from the elastic constants", "program": "our DFT code", "structure_from": "PBE", "calculation": "Christoffel's equation for sound", "values": {"Debye temperature": 79.0}, "minus_measured": {"Debye temperature": 0.5}, "vCPU_hours": 0.18, "longest_run": "Our DFT code, PBE relaxation in a fixed cell for the elastic constants (2 atoms, 7,935 k-points, 4 steps): 25 s on 16 vCPUs (AMD EPYC)"}, {"method": "PBEsol, from the elastic constants", "program": "our DFT code", "structure_from": "PBEsol", "calculation": "Christoffel's equation for sound", "values": {"Debye temperature": 82.4}, "minus_measured": {"Debye temperature": 3.9}, "vCPU_hours": 0.13, "longest_run": "Our DFT code, PBEsol relaxation in a fixed cell for the elastic constants (2 atoms, 8,640 k-points, 3 steps): 14 s on 16 vCPUs (AMD EPYC)"}, {"method": "revPBE, from the elastic constants", "program": "our DFT code", "structure_from": "revPBE", "calculation": "Christoffel's equation for sound", "values": {"Debye temperature": 74.1}, "minus_measured": {"Debye temperature": -4.4}, "vCPU_hours": 0.21, "longest_run": "Our DFT code, revPBE relaxation in a fixed cell for the elastic constants (2 atoms, 7,260 k-points, 4 steps): 31 s on 16 vCPUs (AMD EPYC)"}, {"method": "RPBE, from the elastic constants", "program": "our DFT code", "structure_from": "RPBE", "calculation": "Christoffel's equation for sound", "values": {"Debye temperature": 72.4}, "minus_measured": {"Debye temperature": -6.1}, "vCPU_hours": 0.12, "longest_run": "Our DFT code, RPBE relaxation in a fixed cell for the elastic constants (2 atoms, 6,776 k-points, 4 steps): 14 s on 16 vCPUs (AMD EPYC)"}], "GGAs with dispersion forces": [{"method": "BEEF-vdW, from the elastic constants", "program": "VASP 6.6.1", "structure_from": "BEEF-vdW", "calculation": "Christoffel's equation for sound", "values": {"Debye temperature": 74.8}, "minus_measured": {"Debye temperature": -3.7}}, {"method": "optB86b-vdW, from the elastic constants", "program": "VASP 6.6.1", "structure_from": "optB86b-vdW", "calculation": "Christoffel's equation for sound", "values": {"Debye temperature": 83.4}, "minus_measured": {"Debye temperature": 4.9}}, {"method": "optB88-vdW, from the elastic constants", "program": "VASP 6.6.1", "structure_from": "optB88-vdW", "calculation": "Christoffel's equation for sound", "values": {"Debye temperature": 78.8}, "minus_measured": {"Debye temperature": 0.3}}, {"method": "PBE+D3, from the elastic constants", "program": "our DFT code", "structure_from": "PBE+D3", "calculation": "Christoffel's equation for sound", "values": {"Debye temperature": 87.3}, "minus_measured": {"Debye temperature": 8.8}, "vCPU_hours": 0.12, "longest_run": "Our DFT code, PBE+D3 relaxation in a fixed cell for the elastic constants (2 atoms, 7,935 k-points, 3 steps): 16 s on 16 vCPUs (AMD EPYC)"}, {"method": "rev-vdW-DF2, from the elastic constants", "program": "VASP 6.6.1", "structure_from": "rev-vdW-DF2", "calculation": "Christoffel's equation for sound", "values": {"Debye temperature": 81.1}, "minus_measured": {"Debye temperature": 2.6}}, {"method": "revPBE+D3, from the elastic constants", "program": "our DFT code", "structure_from": "revPBE+D3", "calculation": "Christoffel's equation for sound", "values": {"Debye temperature": 90.7}, "minus_measured": {"Debye temperature": 12.2}, "vCPU_hours": 0.13, "longest_run": "Our DFT code, revPBE+D3 relaxation in a fixed cell for the elastic constants (2 atoms, 7,935 k-points, 4 steps): 16 s on 16 vCPUs (AMD EPYC)"}, {"method": "rVV10, from the elastic constants", "program": "VASP 6.6.1", "structure_from": "rVV10", "calculation": "Christoffel's equation for sound", "values": {"Debye temperature": 79.1}, "minus_measured": {"Debye temperature": 0.6}}, {"method": "vdW-DF-cx, from the elastic constants", "program": "VASP 6.6.1", "structure_from": "vdW-DF-cx", "calculation": "Christoffel's equation for sound", "values": {"Debye temperature": 83.0}, "minus_measured": {"Debye temperature": 4.5}}, {"method": "vdW-DF2, from the elastic constants", "program": "VASP 6.6.1", "structure_from": "vdW-DF2", "calculation": "Christoffel's equation for sound", "values": {"Debye temperature": 65.2}, "minus_measured": {"Debye temperature": -13.3}}, {"method": "vdW-DF3-opt2, from the elastic constants", "program": "VASP 6.6.1", "structure_from": "vdW-DF3-opt2", "calculation": "Christoffel's equation for sound", "values": {"Debye temperature": 81.7}, "minus_measured": {"Debye temperature": 3.2}}], "meta-GGAs": [{"method": "LAK, from the elastic constants", "program": "VASP 6.6.1", "structure_from": "LAK", "calculation": "Christoffel's equation for sound", "values": {"Debye temperature": 71.4}, "minus_measured": {"Debye temperature": -7.1}}, {"method": "MS2, from the elastic constants", "program": "VASP 6.6.1", "structure_from": "MS2", "calculation": "Christoffel's equation for sound", "values": {"Debye temperature": 80.7}, "minus_measured": {"Debye temperature": 2.2}}, {"method": "OFR2, from the elastic constants", "program": "VASP 6.6.1", "structure_from": "OFR2", "calculation": "Christoffel's equation for sound", "values": {"Debye temperature": 77.7}, "minus_measured": {"Debye temperature": -0.8}}, {"method": "revTPSS, from the elastic constants", "program": "VASP 6.6.1", "structure_from": "revTPSS", "calculation": "Christoffel's equation for sound", "values": {"Debye temperature": 88.7}, "minus_measured": {"Debye temperature": 10.2}}, {"method": "r²SCAN+D3, from the elastic constants", "program": "our DFT code", "structure_from": "r²SCAN+D3", "calculation": "Christoffel's equation for sound", "values": {"Debye temperature": 79.4}, "minus_measured": {"Debye temperature": 0.9}, "vCPU_hours": 0.44, "longest_run": "Our DFT code, r²SCAN+D3 relaxation in a fixed cell for the elastic constants (2 atoms, 7,935 k-points, 3 steps): 46 s on 16 vCPUs (AMD EPYC)"}, {"method": "r²SCAN+D4, from the elastic constants", "program": "our DFT code", "structure_from": "r²SCAN+D4", "calculation": "Christoffel's equation for sound", "values": {"Debye temperature": 78.2}, "minus_measured": {"Debye temperature": -0.3}, "vCPU_hours": 0.42, "longest_run": "Our DFT code, r²SCAN+D4 relaxation in a fixed cell for the elastic constants (2 atoms, 7,935 k-points, 3 steps): 46 s on 16 vCPUs (AMD EPYC)"}, {"method": "r²SCAN+rVV10, from the elastic constants", "program": "our DFT code", "structure_from": "r²SCAN+rVV10", "calculation": "Christoffel's equation for sound", "values": {"Debye temperature": 81.3}, "minus_measured": {"Debye temperature": 2.8}, "vCPU_hours": 0.45, "longest_run": "Our DFT code, r²SCAN+rVV10 relaxation in a fixed cell for the elastic constants (2 atoms, 7,935 k-points, 3 steps): 46 s on 16 vCPUs (AMD EPYC)"}, {"method": "r²SCAN, from the elastic constants", "program": "our DFT code", "structure_from": "r²SCAN", "calculation": "Christoffel's equation for sound", "values": {"Debye temperature": 76.0}, "minus_measured": {"Debye temperature": -2.5}, "vCPU_hours": 0.38, "longest_run": "Our DFT code, r²SCAN relaxation in a fixed cell for the elastic constants (2 atoms, 7,935 k-points, 4 steps): 39 s on 16 vCPUs (AMD EPYC)"}, {"method": "r²SCAN, from the elastic constants", "program": "VASP 6.6.1", "structure_from": "r²SCAN", "calculation": "Christoffel's equation for sound", "values": {"Debye temperature": 75.4}, "minus_measured": {"Debye temperature": -3.1}}, {"method": "SCAN, from the elastic constants", "program": "VASP 6.6.1", "structure_from": "SCAN", "calculation": "Christoffel's equation for sound", "values": {"Debye temperature": 69.4}, "minus_measured": {"Debye temperature": -9.1}}], "hybrid functionals": [{"method": "B3LYP, from the polycrystal's moduli", "program": "our DFT code", "structure_from": "B3LYP", "calculation": "small strains in a hybrid", "notes": ["Our DFT code strained the relaxed crystal in B3LYP. Its stresses are corrected for a coarse k-mesh by runs of r²SCAN.", "With unscreened exchange a metal's shear constants may be further off.", "Those differ slightly, which adds to the error of any difference between the runs, and can by itself fail a check."], "caution": "Some of these results are doubtful; see the notes after them.", "values": {"Debye temperature": 76.7}, "minus_measured": {"Debye temperature": -1.8}, "vCPU_hours": 4.8, "longest_run": "Our DFT code, B3LYP single point for the elastic constants (2 atoms, 1,152 k-points): 4.4 min on 16 vCPUs (AMD EPYC)", "notes_on_the_results": {"notes": ["With 1,152 k-points on the coarse mesh in place of 847, the bulk and shear moduli are 23.1 and 4.9 GPa, and single strains' stiffnesses move by up to 45%."]}}, {"method": "HSE06+D3, from the polycrystal's moduli", "program": "our DFT code", "structure_from": "HSE06+D3", "calculation": "small strains in HSE06", "notes": ["Our DFT code strained the relaxed crystal in HSE06+D3. Its stresses are corrected for a coarse k-mesh by runs of r²SCAN+rVV10."], "caution": "Some of these results are doubtful; see the notes after them.", "values": {"Debye temperature": 95.6}, "minus_measured": {"Debye temperature": 17.1}, "vCPU_hours": 3.8, "longest_run": "Our DFT code, HSE06+D3 single point for the elastic constants (2 atoms, 1,764 k-points): 4.8 min on 16 vCPUs (Intel Xeon)", "notes_on_the_results": {"notes": ["With 1,764 k-points on the coarse mesh in place of 1,152, the bulk and shear moduli are 41.2 and 7.9 GPa, and single strains' stiffnesses move by up to 22%."]}}, {"method": "HSE06, from the polycrystal's moduli", "program": "our DFT code", "structure_from": "HSE06", "calculation": "small strains in HSE06", "notes": ["Our DFT code strained the relaxed crystal in HSE06. Its stresses are corrected for a coarse k-mesh by runs of r²SCAN."], "caution": "Some of these results are doubtful; see the notes after them.", "values": {"Debye temperature": 92.3}, "minus_measured": {"Debye temperature": 13.8}, "vCPU_hours": 3.8, "longest_run": "Our DFT code, HSE06 relaxation in a fixed cell for the elastic constants (2 atoms, 847 k-points, 3 steps): 4.8 min on 16 vCPUs (Intel Xeon)", "notes_on_the_results": {"notes": ["With 1,152 k-points on the coarse mesh in place of 847, the bulk and shear moduli are 31.0 and 7.6 GPa, and single strains' stiffnesses move by up to 24%."]}}, {"method": "HSEsol, from the polycrystal's moduli", "program": "our DFT code", "structure_from": "HSEsol", "calculation": "small strains in a hybrid", "notes": ["Our DFT code strained the relaxed crystal in HSEsol. Its stresses are corrected for a coarse k-mesh by runs of r²SCAN.", "Those differ slightly, which adds to the error of any difference between the runs, and can by itself fail a check."], "caution": "Some of these results are doubtful; see the notes after them.", "values": {"Debye temperature": 88.3}, "minus_measured": {"Debye temperature": 9.8}, "vCPU_hours": 3.2, "longest_run": "Our DFT code, HSEsol single point for the elastic constants (2 atoms, 1,176 k-points): 3.7 min on 16 vCPUs (AMD EPYC)", "notes_on_the_results": {"notes": ["With 1,176 k-points on the coarse mesh in place of 968, the bulk and shear moduli are 38.0 and 6.4 GPa, and single strains' stiffnesses move by up to 26%."]}}, {"method": "r²SCANh, from the polycrystal's moduli", "program": "our DFT code", "structure_from": "r²SCANh", "calculation": "small strains in a hybrid", "notes": ["Our DFT code strained the relaxed crystal in r²SCANh. Its stresses are corrected for a coarse k-mesh by runs of r²SCAN.", "With unscreened exchange a metal's shear constants may be further off.", "Those differ slightly, which adds to the error of any difference between the runs, and can by itself fail a check."], "caution": "Some of these results are doubtful; see the notes after them.", "values": {"Debye temperature": 93.2}, "minus_measured": {"Debye temperature": 14.7}, "vCPU_hours": 2.6, "longest_run": "Our DFT code, r²SCANh relaxation in a fixed cell for the elastic constants (2 atoms, 847 k-points, 3 steps): 2.4 min on 16 vCPUs (AMD EPYC)", "notes_on_the_results": {"notes": ["With 1,152 k-points on the coarse mesh in place of 847, the bulk and shear moduli are 33.7 and 7.1 GPa, and single strains' stiffnesses move by up to 32%."]}}]}, "without_a_value": [{"methods": ["small strains in a hybrid, on PBE0 in our DFT code"], "why": "It ran, and gave no value of this that we count. Its report says: There are no reliable elastic constants in PBE0. The stiffness against some strain depends too strongly on the k-mesh."}, {"methods": ["small strains in a hybrid, on r²SCAN0 in our DFT code"], "why": "It ran, and gave no value of this that we count. Its report says: There are no reliable elastic constants in r²SCAN0. The stiffness against some strain depends too strongly on the k-mesh."}], "notes_on_the_results": {"notes_on_several_methods": [{"methods": ["B3LYP, from the polycrystal's moduli", "HSE06+D3, from the polycrystal's moduli", "HSE06, from the polycrystal's moduli", "HSEsol, from the polycrystal's moduli", "r²SCANh, from the polycrystal's moduli"], "note": "r²SCAN has next to no gap there, so that correction is rough."}]}}